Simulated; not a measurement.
{"formula": "CaMgSi2O6", "space_group": "C2/c", "property": "heat capacity and entropy", "units": {"heat capacity": "J/(K·mol of atoms)", "standard entropy": "J/(K·mol of atoms)"}, "notes": ["A measured heat capacity is at constant pressure, and so tends to lie above one at constant volume. It also includes any share of the spins and of the conduction electrons.", "A measured entropy includes any share of the spins and of the conduction electrons, and what expansion adds, which a value at a fixed volume leaves out.", "The starting structure is a measured one from the Crystallography Open Database, with 20 atoms in the primitive cell.", "A method without structure_from relaxed the crystal itself. Its time sums all of its runs on this crystal, with any search of magnetic orders. A method with structure_from starts from that ground state, whose runs its time leaves out, and so does one with relaxed_again_from, which then relaxes the crystal by its own method. Runs on elements and free atoms, which many crystals share, are mostly left out too. Machines differ, so like runs' times can differ severalfold. K-points are counted before symmetry."], "measured": [{"quantity": "heat capacity", "value": 16.68, "conditions": "at 298 K", "source": "assessed by Robie and Hemingway, U.S. Geological Survey Bulletin 2131, 1995"}, {"quantity": "standard entropy", "value": 14.27, "conditions": "at 298 K", "source": "assessed by Robie and Hemingway, U.S. Geological Survey Bulletin 2131, 1995"}], "calculated": {"learned potentials": [{"method": "PET-MAD, quasi-harmonic to first order, at constant pressure, on a structure that the potential relaxed and DFT didn't, at 300 K", "program": "the learned potential PET-MAD", "relaxed_again_from": "r²SCAN", "calculation": "quasi-harmonic phonons in a learned potential", "values": {"heat capacity": 17.0}, "minus_measured": {"heat capacity": 0.3}, "vCPU_hours": 0.19, "longest_run": "The learned potential PET-MAD, relaxation, and quasi-harmonic phonons in supercells (20-atom unit cell): 2.5 min on 4 vCPUs (AMD EPYC)"}, {"method": "PET-OMAD, quasi-harmonic to first order, at constant pressure, on a structure that the potential relaxed and DFT didn't, at 300 K", "program": "the learned potential PET-OMAD", "relaxed_again_from": "r²SCAN", "calculation": "quasi-harmonic phonons in a learned potential", "values": {"heat capacity": 17.1}, "minus_measured": {"heat capacity": 0.4}, "vCPU_hours": 0.14, "longest_run": "The learned potential PET-OMAD, relaxation, and quasi-harmonic phonons in supercells (20-atom unit cell): 1.9 min on 4 vCPUs (AMD EPYC)"}, {"method": "PET-OMat, quasi-harmonic to first order, at constant pressure, on a structure that the potential relaxed and DFT didn't, at 300 K", "program": "the learned potential PET-OMat", "relaxed_again_from": "r²SCAN", "calculation": "quasi-harmonic phonons in a learned potential", "values": {"heat capacity": 17.2}, "minus_measured": {"heat capacity": 0.5}, "vCPU_hours": 0.14, "longest_run": "The learned potential PET-OMat, relaxation, and quasi-harmonic phonons in supercells (20-atom unit cell): 1.8 min on 4 vCPUs (AMD EPYC)"}], "GGAs": [{"method": "PBEsol, quasi-harmonic to first order, at constant pressure, with the electrons' part, if any, at 300 K, on the crystal relaxed again in that", "program": "The DFT code; the learned potential PET-OMAD; the learned potential PET-MAD; the learned potential PET-OMat", "relaxed_again_from": "r²SCAN", "calculation": "quasi-harmonic phonons", "notes": ["Learned potentials only chose its wavevectors and screened its stability."], "values": {"heat capacity": 17.0}, "minus_measured": {"heat capacity": 0.3}, "vCPU_hours": 1.9, "longest_run": "PBEsol single point (40 atoms, 3×3×3 k-mesh): 49 s on 4 vCPUs (Intel Xeon)"}], "meta-GGAs": [{"method": "r²SCAN, quasi-harmonic to first order, at constant pressure, with the electrons' part, if any, at 300 K", "program": "The DFT code; the learned potential PET-OMAD; the learned potential PET-MAD; the learned potential PET-OMat", "structure_from": "r²SCAN", "calculation": "quasi-harmonic phonons", "notes": ["Learned potentials only chose its wavevectors and screened its stability."], "values": {"heat capacity": 16.7}, "minus_measured": {"heat capacity": 0.0}, "vCPU_hours": 4.0, "longest_run": "r²SCAN single point (40 atoms, 3×3×3 k-mesh): 43 s on 16 vCPUs (AMD EPYC)"}]}}